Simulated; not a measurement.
{"formula": "Ni", "space_group": "Fm-3m", "property": "thermal expansion", "units": {"linear thermal expansion": "10⁻⁶/K"}, "notes": ["The starting structure is a measured one from the Crystallography Open Database, with 1 atom in the primitive cell.", "Each ground state has the lowest of a few collinear magnetic orders, which needn't be the real crystal's.", "A method without structure_from relaxed the crystal itself. Its time sums all of its runs on this crystal, with any search of magnetic orders. A method with structure_from starts from that ground state, whose runs its time leaves out, and so does one with relaxed_again_from, which then relaxes the crystal by its own method. Runs on elements and free atoms, which many crystals share, are mostly left out too. Machines differ, so like runs' times can differ severalfold. K-points are counted before symmetry."], "measured": [{"quantity": "linear thermal expansion", "value": 13, "conditions": "at 300 K", "source": "quoted by Murzaev et al., Materials, 2023"}, {"quantity": "Grüneisen parameter", "value": 1.9, "conditions": "from expansion, compressibility and heat capacity", "source": "assessed by Murali et al., arXiv:1504.03537, 2015"}], "calculated": {"learned potentials": [{"method": "PET-OMat, quasi-harmonic to first order, on a structure that the potential relaxed and DFT didn't, at 300 K", "program": "the learned potential PET-OMat", "relaxed_again_from": "r²SCAN", "calculation": "quasi-harmonic phonons in a learned potential", "notes": ["This first-order formula was chosen here over the full quasi-harmonic one because it matched measured expansions better, and this crystal may have been among those compared."], "values": {"linear thermal expansion": 11.0, "Grüneisen parameter": 1.85}, "minus_measured": {"linear thermal expansion": -2.0, "Grüneisen parameter": -0.05}, "vCPU_hours": 0.032, "longest_run": "The learned potential PET-OMat, relaxation, and quasi-harmonic phonons in supercells (1-atom unit cell): 19 s on 4 vCPUs (Intel Xeon)"}], "GGAs": [{"method": "PBEsol, quasi-harmonic to first order, at 300 K, on the crystal relaxed again in that", "program": "The DFT code; the learned potential PET-OMat", "relaxed_again_from": "r²SCAN", "calculation": "quasi-harmonic phonons", "magnetic_order_of_its_ground_state": "ferromagnetic", "notes": ["Learned potentials only chose its wavevectors and screened its stability.", "This first-order formula was chosen here over the full quasi-harmonic one because it matched measured expansions better, and this crystal may have been among those compared."], "values": {"linear thermal expansion": 10.6, "Grüneisen parameter": 1.88}, "minus_measured": {"linear thermal expansion": -2.4, "Grüneisen parameter": -0.02}, "vCPU_hours": 1.3, "longest_run": "PBEsol single point (6 atoms, 504 k-points, spin-polarised): 3.6 min on 4 vCPUs (Intel Xeon)", "notes_on_the_results": {"notes": ["In our test the first-order coefficient in plain PBEsol was 12% too low for Ti, and 14% for Cu."]}}], "meta-GGAs": [{"method": "r²SCAN, quasi-harmonic to first order, at 300 K", "program": "The DFT code; the learned potential PET-OMat", "structure_from": "r²SCAN", "calculation": "quasi-harmonic phonons", "magnetic_order_of_its_ground_state": "ferromagnetic", "notes": ["Learned potentials only chose its wavevectors and screened its stability.", "In our test the first-order coefficient in plain r²SCAN was 15% too low for Ti, and 11% for Cu.", "This first-order formula was chosen here over the full quasi-harmonic one because it matched measured expansions better, and this crystal may have been among those compared."], "values": {"linear thermal expansion": 10.9, "Grüneisen parameter": 1.87}, "minus_measured": {"linear thermal expansion": -2.1, "Grüneisen parameter": -0.03}, "vCPU_hours": 2.3, "longest_run": "r²SCAN single point (6 atoms, 440 k-points, spin-polarised): 68 s on 16 vCPUs (Intel Xeon)"}]}, "without_a_value": [{"methods": ["quasi-harmonic phonons in a learned potential (potential: PET-MAD), on r²SCAN"], "why": "Our set-up doesn't run it: PET-MAD learned from calculations without spin."}, {"methods": ["quasi-harmonic phonons in a learned potential (potential: PET-OMAD), on r²SCAN"], "why": "Our set-up doesn't run it: PET-OMAD learned from calculations without spin."}]}